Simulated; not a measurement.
{"formula": "CrF3", "space_group": "R-3c", "property": "cell", "units": {"volume": "Å³ per atom", "a": "Å", "c": "Å"}, "notes": ["The measured volume is a single paper's, mostly at room temperature, and other papers' can differ from it by 1 or 2%.", "A calculated cell leaves out zero-point and thermal expansion, unless its method names them.", "The starting structure is a measured one from the Crystallography Open Database, with 8 atoms in the primitive cell.", "The ground states with a U are in r²SCAN+U (U = 1 eV on Cr) and PBE+U (U = 2.8 eV on Cr).", "Each ground state has the lowest of a few collinear magnetic orders, which needn't be the real crystal's.", "A method without structure_from relaxed the crystal itself. Its time sums all of its runs on this crystal, with any search of magnetic orders. A method with structure_from starts from that ground state, whose runs its time leaves out, and so does one with relaxed_again_from, which then relaxes the crystal by its own method. Runs on elements and free atoms, which many crystals share, are mostly left out too. Machines differ, so like runs' times can differ severalfold. K-points are counted before symmetry."], "caution": "Some of these results are doubtful; see the notes after them.", "measured": [{"quantity": "volume", "value": 11.85, "conditions": "at an unlisted temperature", "source": "Acta Crystallographica B, 2004; COD 2102652"}, {"quantity": "a", "value": 4.986, "conditions": "at an unlisted temperature", "source": "Acta Crystallographica B, 2004; COD 2102652"}, {"quantity": "c", "value": 13.214, "conditions": "at an unlisted temperature", "source": "Acta Crystallographica B, 2004; COD 2102652"}], "calculated": {"learned potentials": [{"method": "PET-OMATPES (a learned potential that was trained on r²SCAN), at its own relaxed structure and not DFT's", "program": "UPET 0.3.1; MACE 0.3.16; ASE 3.30", "calculation": "a look by learned potentials", "values": {"volume": 11.44}, "minus_measured": {"volume": -0.41}, "vCPU_hours": 0.48, "longest_run": "The learned potentials MACE-MPA-0, PET-MAD, PET-OMat and PET-OMATPES, relaxation in each (36 atoms): 1.9 min on 4 vCPUs (AMD EPYC)"}], "the local density approximation": [{"method": "LDA", "program": "our DFT code", "values": {"volume": 10.86, "a": 4.806, "c": 13.031}, "minus_measured": {"volume": -0.99, "a": -0.18, "c": -0.183}, "volume_above_measured_percent": -8.4, "magnetic_order": "antiferromagnetic", "vCPU_hours": 0.12, "longest_run": "Our DFT code, LDA single point (16 atoms, 32 k-points, spin-polarised, light settings): 10 s on 4 vCPUs (Intel Xeon)"}], "GGAs": [{"method": "AM05", "program": "VASP 6.6.1", "values": {"volume": 12.26, "a": 5.084, "c": 13.14}, "minus_measured": {"volume": 0.41, "a": 0.098, "c": -0.074}, "volume_above_measured_percent": 3.4, "magnetic_order": "antiferromagnetic"}, {"method": "BLYP", "program": "our DFT code", "values": {"volume": 13.15, "a": 5.221, "c": 13.373}, "minus_measured": {"volume": 1.3, "a": 0.235, "c": 0.159}, "volume_above_measured_percent": 11.0, "magnetic_order": "antiferromagnetic", "vCPU_hours": 0.12, "longest_run": "Our DFT code, BLYP single point (16 atoms, 32 k-points, spin-polarised, light settings): 12 s on 4 vCPUs (Intel Xeon)"}, {"method": "PBE", "program": "VASP 6.6.1", "values": {"volume": 12.57, "a": 5.116, "c": 13.305}, "minus_measured": {"volume": 0.72, "a": 0.13, "c": 0.091}, "volume_above_measured_percent": 6.0, "magnetic_order": "antiferromagnetic"}, {"method": "PBE", "program": "our DFT code", "values": {"volume": 12.56, "a": 5.115, "c": 13.301}, "minus_measured": {"volume": 0.71, "a": 0.129, "c": 0.087}, "volume_above_measured_percent": 5.9, "magnetic_order": "antiferromagnetic", "vCPU_hours": 0.14, "longest_run": "Our DFT code, PBE single point (32 atoms, 16 k-points, spin-polarised, light settings): 16 s on 4 vCPUs (Intel Xeon)"}, {"method": "PBEsol", "program": "our DFT code", "values": {"volume": 11.77, "a": 4.98, "c": 13.154}, "minus_measured": {"volume": -0.08, "a": -0.006, "c": -0.06}, "volume_above_measured_percent": -0.7, "magnetic_order": "antiferromagnetic", "vCPU_hours": 0.15, "longest_run": "Our DFT code, PBEsol single point (8 atoms, 432 k-points, spin-polarised): 11 s on 4 vCPUs (Intel Xeon)"}, {"method": "PBEsol", "program": "VASP 6.6.1", "values": {"volume": 11.74, "a": 4.973, "c": 13.157}, "minus_measured": {"volume": -0.11, "a": -0.013, "c": -0.057}, "volume_above_measured_percent": -0.9, "magnetic_order": "antiferromagnetic"}, {"method": "revPBE", "program": "our DFT code", "values": {"volume": 13.26, "a": 5.236, "c": 13.4}, "minus_measured": {"volume": 1.41, "a": 0.25, "c": 0.186}, "volume_above_measured_percent": 11.8, "magnetic_order": "antiferromagnetic", "vCPU_hours": 0.13, "longest_run": "Our DFT code, revPBE single point (16 atoms, 32 k-points, spin-polarised, light settings): 9 s on 4 vCPUs (Intel Xeon)"}, {"method": "RPBE", "program": "our DFT code", "values": {"volume": 13.38, "a": 5.252, "c": 13.437}, "minus_measured": {"volume": 1.53, "a": 0.266, "c": 0.223}, "volume_above_measured_percent": 12.8, "magnetic_order": "antiferromagnetic", "vCPU_hours": 0.11, "longest_run": "Our DFT code, RPBE relaxation (8 atoms, 108 k-points, spin-polarised, 7 steps): 7 s on 4 vCPUs (AMD EPYC)"}], "GGAs with dispersion forces": [{"method": "BEEF-vdW", "program": "VASP 6.6.1", "values": {"volume": 12.56, "a": 5.088, "c": 13.446}, "minus_measured": {"volume": 0.71, "a": 0.102, "c": 0.232}, "volume_above_measured_percent": 6.0, "magnetic_order": "antiferromagnetic"}, {"method": "optB86b-vdW", "program": "VASP 6.6.1", "values": {"volume": 11.54, "a": 4.899, "c": 13.321}, "minus_measured": {"volume": -0.31, "a": -0.087, "c": 0.107}, "volume_above_measured_percent": -2.7, "magnetic_order": "antiferromagnetic"}, {"method": "optB88-vdW", "program": "VASP 6.6.1", "values": {"volume": 11.61, "a": 4.911, "c": 13.345}, "minus_measured": {"volume": -0.24, "a": -0.075, "c": 0.131}, "volume_above_measured_percent": -2.0, "magnetic_order": "antiferromagnetic"}, {"method": "PBE+D3", "program": "our DFT code", "caution": "Some of these results are doubtful; see the notes after them.", "values": {"volume": 11.84, "a": 4.963, "c": 13.321}, "minus_measured": {"volume": -0.01, "a": -0.023, "c": 0.107}, "volume_above_measured_percent": -0.1, "magnetic_order": "antiferromagnetic", "vCPU_hours": 0.14, "longest_run": "Our DFT code, PBE+D3 single point (16 atoms, 32 k-points, spin-polarised, light settings): 9 s on 4 vCPUs (Intel Xeon)"}, {"method": "rev-vdW-DF2", "program": "VASP 6.6.1", "values": {"volume": 11.69, "a": 4.933, "c": 13.311}, "minus_measured": {"volume": -0.16, "a": -0.053, "c": 0.097}, "volume_above_measured_percent": -1.4, "magnetic_order": "antiferromagnetic"}, {"method": "rVV10", "program": "VASP 6.6.1", "values": {"volume": 11.74, "a": 4.927, "c": 13.407}, "minus_measured": {"volume": -0.11, "a": -0.059, "c": 0.193}, "volume_above_measured_percent": -0.9, "magnetic_order": "antiferromagnetic"}, {"method": "vdW-DF-cx", "program": "VASP 6.6.1", "values": {"volume": 11.51, "a": 4.892, "c": 13.322}, "minus_measured": {"volume": -0.34, "a": -0.094, "c": 0.108}, "volume_above_measured_percent": -2.9, "magnetic_order": "ferromagnetic, undecided"}, {"method": "vdW-DF2", "program": "VASP 6.6.1", "values": {"volume": 12.47, "a": 5.055, "c": 13.522}, "minus_measured": {"volume": 0.62, "a": 0.069, "c": 0.308}, "volume_above_measured_percent": 5.2, "magnetic_order": "antiferromagnetic"}, {"method": "vdW-DF3-opt2", "program": "VASP 6.6.1", "values": {"volume": 11.54, "a": 4.904, "c": 13.295}, "minus_measured": {"volume": -0.31, "a": -0.082, "c": 0.081}, "volume_above_measured_percent": -2.7, "magnetic_order": "antiferromagnetic"}], "meta-GGAs": [{"method": "LAK", "program": "VASP 6.6.1", "values": {"volume": 11.69, "a": 4.923, "c": 13.366}, "minus_measured": {"volume": -0.16, "a": -0.063, "c": 0.152}, "volume_above_measured_percent": -1.4, "magnetic_order": "antiferromagnetic"}, {"method": "MS2", "program": "VASP 6.6.1", "values": {"volume": 11.93, "a": 4.996, "c": 13.245}, "minus_measured": {"volume": 0.08, "a": 0.01, "c": 0.031}, "volume_above_measured_percent": 0.6, "magnetic_order": "antiferromagnetic"}, {"method": "OFR2", "program": "VASP 6.6.1", "values": {"volume": 11.41, "a": 4.893, "c": 13.208}, "minus_measured": {"volume": -0.44, "a": -0.093, "c": -0.006}, "volume_above_measured_percent": -3.7, "magnetic_order": "antiferromagnetic"}, {"method": "revTPSS", "program": "VASP 6.6.1", "values": {"volume": 12.29, "a": 5.07, "c": 13.249}, "minus_measured": {"volume": 0.44, "a": 0.084, "c": 0.035}, "volume_above_measured_percent": 3.7, "magnetic_order": "antiferromagnetic"}, {"method": "r²SCAN", "program": "our DFT code", "values": {"volume": 11.7, "a": 4.947, "c": 13.251}, "minus_measured": {"volume": -0.15, "a": -0.039, "c": 0.037}, "volume_above_measured_percent": -1.3, "magnetic_order": "antiferromagnetic", "vCPU_hours": 0.26, "longest_run": "Our DFT code, r²SCAN single point with band energies (8 atoms, 432 k-points, bands at 146 k-points, spin-polarised): 19 s on 16 vCPUs (Intel Xeon)"}, {"method": "r²SCAN", "program": "VASP 6.6.1", "values": {"volume": 11.75, "a": 4.959, "c": 13.245}, "minus_measured": {"volume": -0.1, "a": -0.027, "c": 0.031}, "volume_above_measured_percent": -0.9, "magnetic_order": "antiferromagnetic"}, {"method": "r²SCAN", "program": "ABINIT 10.8.3", "values": {"volume": 11.58, "a": 4.913, "c": 13.293}, "minus_measured": {"volume": -0.27, "a": -0.073, "c": 0.079}, "volume_above_measured_percent": -2.3, "magnetic_order": "antiferromagnetic"}, {"method": "r²SCAN+D3", "program": "our DFT code", "caution": "Some of these results are doubtful; see the notes after them.", "values": {"volume": 11.65, "a": 4.929, "c": 13.289}, "minus_measured": {"volume": -0.2, "a": -0.057, "c": 0.075}, "volume_above_measured_percent": -1.7, "magnetic_order": "antiferromagnetic", "vCPU_hours": 0.14, "longest_run": "Our DFT code, r²SCAN+D3 single point (16 atoms, 32 k-points, spin-polarised, light settings): 12 s on 4 vCPUs (Intel Xeon)"}, {"method": "r²SCAN+D4", "program": "our DFT code", "values": {"volume": 11.46, "a": 4.894, "c": 13.259}, "minus_measured": {"volume": -0.39, "a": -0.092, "c": 0.045}, "volume_above_measured_percent": -3.3, "magnetic_order": "antiferromagnetic", "vCPU_hours": 0.13, "longest_run": "Our DFT code, r²SCAN+D4 relaxation (8 atoms, 108 k-points, spin-polarised, 7 steps): 10 s on 4 vCPUs (AMD EPYC)"}, {"method": "r²SCAN+rVV10", "program": "our DFT code", "values": {"volume": 11.28, "a": 4.853, "c": 13.271}, "minus_measured": {"volume": -0.57, "a": -0.133, "c": 0.057}, "volume_above_measured_percent": -4.9, "magnetic_order": "antiferromagnetic", "vCPU_hours": 0.19, "longest_run": "Our DFT code, r²SCAN+rVV10 single point (8 atoms, 432 k-points, spin-polarised): 13 s on 4 vCPUs (Intel Xeon)"}, {"method": "r²SCAN-L", "program": "VASP 6.6.1", "values": {"volume": 11.81, "a": 4.97, "c": 13.254}, "minus_measured": {"volume": -0.04, "a": -0.016, "c": 0.04}, "volume_above_measured_percent": -0.3, "magnetic_order": "antiferromagnetic"}, {"method": "SCAN", "program": "VASP 6.6.1", "values": {"volume": 11.54, "a": 4.916, "c": 13.234}, "minus_measured": {"volume": -0.31, "a": -0.07, "c": 0.02}, "volume_above_measured_percent": -2.6, "magnetic_order": "antiferromagnetic"}], "functionals with a Hubbard U": [{"method": "PBE+U", "program": "our DFT code", "values": {"volume": 12.42, "a": 5.068, "c": 13.403}, "minus_measured": {"volume": 0.57, "a": 0.082, "c": 0.189}, "volume_above_measured_percent": 4.8, "magnetic_order": "antiferromagnetic", "vCPU_hours": 0.23, "longest_run": "Our DFT code, PBE+U single point (16 atoms, 256 k-points, spin-polarised): 13 s on 16 vCPUs (AMD EPYC)"}, {"method": "r²SCAN+U", "program": "our DFT code", "values": {"volume": 11.6, "a": 4.916, "c": 13.296}, "minus_measured": {"volume": -0.25, "a": -0.07, "c": 0.082}, "volume_above_measured_percent": -2.2, "magnetic_order": "antiferromagnetic", "vCPU_hours": 0.21, "longest_run": "Our DFT code, r²SCAN+U relaxation (8 atoms, 108 k-points, spin-polarised, 7 steps): 13 s on 4 vCPUs (AMD EPYC)"}], "hybrid functionals": [{"method": "B3LYP", "program": "our DFT code", "values": {"volume": 12.91, "a": 5.196, "c": 13.253}, "minus_measured": {"volume": 1.06, "a": 0.21, "c": 0.039}, "volume_above_measured_percent": 8.9, "magnetic_order": "antiferromagnetic", "vCPU_hours": 0.66, "longest_run": "Our DFT code, B3LYP relaxation (8 atoms, 50 k-points, spin-polarised, 7 steps): 27 s on 16 vCPUs (AMD EPYC)"}, {"method": "HSE06", "program": "our DFT code", "values": {"volume": 12.46, "a": 5.117, "c": 13.191}, "minus_measured": {"volume": 0.61, "a": 0.131, "c": -0.023}, "volume_above_measured_percent": 5.1, "magnetic_order": "antiferromagnetic", "vCPU_hours": 0.98, "longest_run": "Our DFT code, HSE06 relaxation (8 atoms, 50 k-points, spin-polarised, 7 steps): 76 s on 16 vCPUs (Intel Xeon)"}, {"method": "HSE06+D3", "program": "our DFT code", "caution": "Some of these results are doubtful; see the notes after them.", "values": {"volume": 11.87, "a": 4.985, "c": 13.233}, "minus_measured": {"volume": 0.02, "a": -0.001, "c": 0.019}, "volume_above_measured_percent": 0.1, "magnetic_order": "antiferromagnetic", "vCPU_hours": 1.0, "longest_run": "Our DFT code, HSE06+D3 relaxation (8 atoms, 50 k-points, spin-polarised, 10 steps): 40 s on 16 vCPUs (AMD EPYC)"}, {"method": "HSEsol", "program": "our DFT code", "values": {"volume": 11.86, "a": 5.009, "c": 13.096}, "minus_measured": {"volume": 0.01, "a": 0.023, "c": -0.118}, "volume_above_measured_percent": 0.0, "magnetic_order": "antiferromagnetic", "vCPU_hours": 2.4, "longest_run": "Our DFT code, HSEsol relaxation (8 atoms, 50 k-points, spin-polarised, 6 steps): 3.5 min on 16 vCPUs (Intel Xeon)"}, {"method": "PBE0", "program": "our DFT code", "values": {"volume": 12.43, "a": 5.111, "c": 13.191}, "minus_measured": {"volume": 0.58, "a": 0.125, "c": -0.023}, "volume_above_measured_percent": 4.9, "magnetic_order": "antiferromagnetic", "vCPU_hours": 0.8, "longest_run": "Our DFT code, PBE0 single point (8 atoms, 50 k-points, spin-polarised): 41 s on 16 vCPUs (Intel Xeon)"}, {"method": "r²SCAN0", "program": "our DFT code", "values": {"volume": 11.83, "a": 4.987, "c": 13.176}, "minus_measured": {"volume": -0.02, "a": 0.001, "c": -0.038}, "volume_above_measured_percent": -0.2, "magnetic_order": "antiferromagnetic", "vCPU_hours": 1.0, "longest_run": "Our DFT code, r²SCAN0 relaxation (8 atoms, 50 k-points, spin-polarised, 8 steps): 77 s on 16 vCPUs (Intel Xeon)"}, {"method": "r²SCANh", "program": "our DFT code", "values": {"volume": 11.68, "a": 4.945, "c": 13.235}, "minus_measured": {"volume": -0.17, "a": -0.041, "c": 0.021}, "volume_above_measured_percent": -1.5, "magnetic_order": "antiferromagnetic", "vCPU_hours": 0.7, "longest_run": "Our DFT code, r²SCANh single point (8 atoms, 50 k-points, spin-polarised): 33 s on 16 vCPUs (Intel Xeon)"}]}, "notes_on_the_results": {"notes_on_several_methods": [{"methods": ["PBE+D3", "revPBE+D3", "r²SCAN+D3", "HSE06+D3"], "note": "D3's coefficients change steeply with this crystal's size, which may have given it a false cell, energy, modulus or magnetic order."}]}}